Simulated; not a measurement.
{"formula": "HgSe", "space_group": "F-43m", "property": "formation and cohesive energy", "units": {"formation energy": "eV per atom", "cohesive energy": "eV per atom"}, "notes": ["A measured enthalpy of formation is usually for about 298 K, and from the elements in their standard states. It includes zero-point motion and the heat that the compound and its elements take up from 0 K, which a calculated formation energy leaves out.", "The measured volume is a single paper's, mostly at room temperature, and other papers' can differ from it by 1 or 2%.", "The starting structure is a measured one from the Crystallography Open Database, with 2 atoms in the primitive cell.", "A method without structure_from relaxed the crystal itself. Its time sums all of its runs on this crystal, with any search of magnetic orders. A method with structure_from starts from that ground state, whose runs its time leaves out, and so does one with relaxed_again_from, which then relaxes the crystal by its own method. Runs on elements and free atoms, which many crystals share, are mostly left out too. Machines differ, so like runs' times can differ severalfold. K-points are counted before symmetry."], "measured": [{"quantity": "enthalpy of formation", "value": -0.24, "conditions": "at 298 K, taken here to be of the form with space group F-43m", "source": "quoted by Stevanović et al., Physical Review B, 2012", "remark": "Measured enthalpies take mercury as liquid, and the calculation as solid."}, {"quantity": "cohesive energy", "value": 1.79, "conditions": "as an enthalpy, which we made from the first enthalpy of formation above and the elements' measured enthalpies of atomisation at 298 K", "source": "for the elements, Cox et al., CODATA Key Values for Thermodynamics, 1989; Grønvold et al., The Actinide Chalcogenides, 1984, as quoted by Chandrasekharaiah and Margrave, J. Phys. Chem. Ref. Data 23, 499, 1994", "remark": "Vibrations, and the free atoms' spin–orbit coupling, usually put such a value below the cohesive energy that is calculated without them, most of all with light or with heavy elements."}], "calculated": {"learned potentials": [{"method": "MACE-MPA-0 (a learned potential that was trained on PBE), at its own relaxed structure and not DFT's", "program": "UPET 0.3.1; MACE 0.3.16; ASE 3.30", "values": {"formation energy": -0.216}, "minus_measured": {"formation energy": 0.024}, "vCPU_hours": 0.27, "longest_run": "The learned potentials MACE-MPA-0, PET-MAD, PET-OMat and PET-OMATPES, relaxation in each (12 atoms): 36 s on 4 vCPUs (AMD EPYC)", "time_is_shared_with": ["PET-MAD", "PET-OMATPES", "PET-OMat"]}, {"method": "PET-MAD (a learned potential that was trained on r²SCAN), at its own relaxed structure and not DFT's", "program": "UPET 0.3.1; MACE 0.3.16; ASE 3.30", "values": {"formation energy": -0.26}, "minus_measured": {"formation energy": -0.02}, "vCPU_hours": 0.27, "longest_run": "The learned potentials MACE-MPA-0, PET-MAD, PET-OMat and PET-OMATPES, relaxation in each (12 atoms): 36 s on 4 vCPUs (AMD EPYC)", "time_is_shared_with": ["PET-OMATPES", "PET-OMat", "MACE-MPA-0"]}, {"method": "PET-OMat (a learned potential that was trained on PBE), at its own relaxed structure and not DFT's", "program": "UPET 0.3.1; MACE 0.3.16; ASE 3.30", "values": {"formation energy": -0.19}, "minus_measured": {"formation energy": 0.05}, "vCPU_hours": 0.27, "longest_run": "The learned potentials MACE-MPA-0, PET-MAD, PET-OMat and PET-OMATPES, relaxation in each (12 atoms): 36 s on 4 vCPUs (AMD EPYC)", "time_is_shared_with": ["PET-MAD", "PET-OMATPES", "MACE-MPA-0"]}, {"method": "PET-OMATPES (a learned potential that was trained on r²SCAN), at its own relaxed structure and not DFT's", "program": "UPET 0.3.1; MACE 0.3.16; ASE 3.30", "values": {"formation energy": -0.242}, "minus_measured": {"formation energy": -0.002}, "vCPU_hours": 0.27, "longest_run": "The learned potentials MACE-MPA-0, PET-MAD, PET-OMat and PET-OMATPES, relaxation in each (12 atoms): 36 s on 4 vCPUs (AMD EPYC)", "time_is_shared_with": ["PET-MAD", "PET-OMat", "MACE-MPA-0"]}], "the local density approximation": [{"method": "LDA", "program": "our DFT code", "notes": ["Its PAW files were made for PBE, and in tests two programs' LDA formation energies typically differed by 0.01 eV per atom, and by 0.02 in oxides."], "values": {"formation energy": -0.184}, "minus_measured": {"formation energy": 0.056}, "volume_above_measured_percent": -1.0, "vCPU_hours": 0.067, "longest_run": "Our DFT code, LDA relaxation (2 atoms, 16×16×16 k-mesh, 4 steps): 20 s on 4 vCPUs (Intel Xeon)"}], "GGAs": [{"method": "AM05", "program": "VASP 6.6.1", "values": {"formation energy": -0.236}, "minus_measured": {"formation energy": 0.004}, "volume_above_measured_percent": 3.7}, {"method": "BLYP", "program": "our DFT code", "values": {"formation energy": -0.053}, "minus_measured": {"formation energy": 0.187}, "volume_above_measured_percent": 17.3, "vCPU_hours": 0.068, "longest_run": "Our DFT code, BLYP relaxation (2 atoms, 15×15×15 k-mesh, 4 steps): 19 s on 4 vCPUs (Intel Xeon)"}, {"method": "PBE", "program": "VASP 6.6.1", "values": {"formation energy": -0.215}, "minus_measured": {"formation energy": 0.025}, "volume_above_measured_percent": 9.1, "notes_on_the_results": {"notes": ["Its formation energy is from simple cubic Hg (space group Pm-3m, not its usual form) and trigonal Se (space group P3_121)."]}}, {"method": "PBE", "program": "our DFT code", "values": {"formation energy": -0.213}, "minus_measured": {"formation energy": 0.027}, "volume_above_measured_percent": 8.9, "vCPU_hours": 0.071, "longest_run": "Our DFT code, PBE relaxation (2 atoms, 12×12×12 k-mesh, 4 steps): 26 s on 4 vCPUs (Intel Xeon)"}, {"method": "PBEsol", "program": "our DFT code", "values": {"formation energy": -0.206}, "minus_measured": {"formation energy": 0.034}, "volume_above_measured_percent": 2.4, "vCPU_hours": 0.082, "longest_run": "Our DFT code, PBEsol relaxation (2 atoms, 12×12×12 k-mesh, 5 steps): 25 s on 4 vCPUs (Intel Xeon)"}, {"method": "PBEsol", "program": "VASP 6.6.1", "values": {"formation energy": -0.203}, "minus_measured": {"formation energy": 0.037}, "volume_above_measured_percent": 2.6}, {"method": "revPBE", "program": "our DFT code", "values": {"formation energy": -0.102}, "minus_measured": {"formation energy": 0.138}, "volume_above_measured_percent": 12.5, "vCPU_hours": 0.076, "longest_run": "Our DFT code, revPBE relaxation (2 atoms, 12×12×12 k-mesh, 5 steps): 30 s on 4 vCPUs (Intel Xeon)"}, {"method": "RPBE", "program": "our DFT code", "values": {"formation energy": -0.062}, "minus_measured": {"formation energy": 0.178}, "volume_above_measured_percent": 13.9, "vCPU_hours": 0.07, "longest_run": "Our DFT code, RPBE relaxation (2 atoms, 12×12×12 k-mesh, 5 steps): 31 s on 4 vCPUs (Intel Xeon)"}], "GGAs with dispersion forces": [{"method": "BEEF-vdW", "program": "VASP 6.6.1", "values": {"formation energy": -0.069}, "minus_measured": {"formation energy": 0.171}, "volume_above_measured_percent": 13.2, "notes_on_the_results": {"notes": ["Its formation energy is from fcc Hg (space group Fm-3m, not its usual form; BEEF-vdW hardly binds mercury, so this is a much expanded insulator, and not the metal) and trigonal Se (space group P3_121)."]}}, {"method": "optB86b-vdW", "program": "VASP 6.6.1", "values": {"formation energy": -0.134}, "minus_measured": {"formation energy": 0.106}, "volume_above_measured_percent": 5.9}, {"method": "optB88-vdW", "program": "VASP 6.6.1", "values": {"formation energy": -0.125}, "minus_measured": {"formation energy": 0.115}, "volume_above_measured_percent": 8.3}, {"method": "PBE+D3", "program": "our DFT code", "values": {"formation energy": -0.167}, "minus_measured": {"formation energy": 0.073}, "volume_above_measured_percent": 4.4, "vCPU_hours": 0.091, "longest_run": "Our DFT code, PBE+D3 relaxation (2 atoms, 12×12×12 k-mesh, 4 steps): 31 s on 4 vCPUs (Intel Xeon)"}, {"method": "rev-vdW-DF2", "program": "VASP 6.6.1", "values": {"formation energy": -0.14}, "minus_measured": {"formation energy": 0.1}, "volume_above_measured_percent": 6.5}, {"method": "revPBE+D3", "program": "our DFT code", "values": {"formation energy": -0.125}, "minus_measured": {"formation energy": 0.115}, "volume_above_measured_percent": 3.2, "vCPU_hours": 0.071, "longest_run": "Our DFT code, revPBE+D3 relaxation (2 atoms, 15×15×15 k-mesh, 4 steps): 17 s on 4 vCPUs (Intel Xeon)"}, {"method": "rVV10", "program": "VASP 6.6.1", "values": {"formation energy": -0.112}, "minus_measured": {"formation energy": 0.128}, "volume_above_measured_percent": 10.6}, {"method": "vdW-DF-cx", "program": "VASP 6.6.1", "values": {"formation energy": -0.133}, "minus_measured": {"formation energy": 0.107}, "volume_above_measured_percent": 4.0}, {"method": "vdW-DF2", "program": "VASP 6.6.1", "values": {"formation energy": -0.002}, "minus_measured": {"formation energy": 0.238}, "volume_above_measured_percent": 21.1}, {"method": "vdW-DF3-opt2", "program": "VASP 6.6.1", "values": {"formation energy": -0.136}, "minus_measured": {"formation energy": 0.104}, "volume_above_measured_percent": 5.8}, {"method": "BEEF-vdW, with its ensemble's spread", "program": "VASP 6.6.1", "relaxed_again_from": "r²SCAN+rVV10", "uncertainty_of_the_calculation": {"formation energy": 0.15}, "values": {"formation energy": -0.069}, "minus_measured": {"formation energy": 0.171}}], "meta-GGAs": [{"method": "LAK", "program": "VASP 6.6.1", "values": {"formation energy": -0.071}, "minus_measured": {"formation energy": 0.169}, "volume_above_measured_percent": 11.4}, {"method": "MS2", "program": "VASP 6.6.1", "values": {"formation energy": -0.177}, "minus_measured": {"formation energy": 0.063}, "volume_above_measured_percent": 3.3}, {"method": "OFR2", "program": "VASP 6.6.1", "notes": ["In our tests this functional took one or more elements, which it isn't run on, to energies that seem too low by over 0.1 eV per atom. A compound could do the same."], "values": {"formation energy": -0.218}, "minus_measured": {"formation energy": 0.022}, "volume_above_measured_percent": 2.8}, {"method": "revTPSS", "program": "VASP 6.6.1", "notes": ["In our tests this functional took one or more elements, which it isn't run on, to energies that seem too low by over 0.1 eV per atom. A compound could do the same."], "values": {"formation energy": -0.168}, "minus_measured": {"formation energy": 0.072}, "volume_above_measured_percent": 5.6}, {"method": "r²SCAN", "program": "our DFT code", "values": {"formation energy": -0.256, "cohesive energy": 1.75}, "minus_measured": {"formation energy": -0.016, "cohesive energy": -0.04}, "volume_above_measured_percent": 5.0, "vCPU_hours": 0.12, "longest_run": "Our DFT code, r²SCAN relaxation (2 atoms, 12×12×12 k-mesh, 4 steps): 27 s on 4 vCPUs (Intel Xeon)"}, {"method": "r²SCAN", "program": "VASP 6.6.1", "values": {"formation energy": -0.254, "cohesive energy": 1.75}, "minus_measured": {"formation energy": -0.014, "cohesive energy": -0.04}, "volume_above_measured_percent": 4.8}, {"method": "r²SCAN", "program": "ABINIT 10.8.3", "values": {"formation energy": -0.247}, "minus_measured": {"formation energy": -0.007}, "volume_above_measured_percent": 5.2}, {"method": "r²SCAN+D3", "program": "our DFT code", "values": {"formation energy": -0.244}, "minus_measured": {"formation energy": -0.004}, "volume_above_measured_percent": 3.2, "vCPU_hours": 0.089, "longest_run": "Our DFT code, r²SCAN+D3 relaxation (2 atoms, 12×12×12 k-mesh, 6 steps): 24 s on 4 vCPUs (Intel Xeon)"}, {"method": "r²SCAN+D4", "program": "our DFT code", "values": {"formation energy": -0.246}, "minus_measured": {"formation energy": -0.006}, "volume_above_measured_percent": 3.7, "vCPU_hours": 0.12, "longest_run": "Our DFT code, r²SCAN+D4 relaxation (2 atoms, 15×15×15 k-mesh, 4 steps): 51 s on 4 vCPUs (Intel Xeon)"}, {"method": "r²SCAN+rVV10", "program": "our DFT code", "values": {"formation energy": -0.229, "cohesive energy": 1.95}, "minus_measured": {"formation energy": 0.011, "cohesive energy": 0.16}, "volume_above_measured_percent": 3.0, "vCPU_hours": 0.17, "longest_run": "Our DFT code, r²SCAN+rVV10 relaxation (2 atoms, 15×15×15 k-mesh, 3 steps): 43 s on 4 vCPUs (Intel Xeon)"}, {"method": "r²SCAN-L", "program": "VASP 6.6.1", "notes": ["In our tests this functional took one or more elements, which it isn't run on, to energies that seem too low by over 0.1 eV per atom. A compound could do the same."], "values": {"formation energy": -0.194}, "minus_measured": {"formation energy": 0.046}, "volume_above_measured_percent": 7.8}, {"method": "SCAN", "program": "VASP 6.6.1", "values": {"formation energy": -0.188}, "minus_measured": {"formation energy": 0.052}, "volume_above_measured_percent": 3.1}, {"method": "r²SCAN+rVV10, corrected for spin–orbit coupling", "program": "our DFT code", "structure_from": "r²SCAN+rVV10", "spin_orbit_shift_from": {"formation energy": "r²SCAN+rVV10+SOC in our DFT code", "cohesive energy": "r²SCAN+rVV10+SOC in our DFT code"}, "values": {"formation energy": -0.243}, "minus_measured": {"formation energy": -0.003}, "vCPU_hours": 0.054, "longest_run": "Our DFT code, r²SCAN+rVV10+SOC single point with density of states (2 atoms, 13×13×13 k-mesh): 29 s on 4 vCPUs (Intel Xeon)"}, {"method": "r²SCAN, corrected for spin–orbit coupling", "program": "our DFT code", "structure_from": "r²SCAN", "spin_orbit_shift_from": {"formation energy": "r²SCAN+SOC in our DFT code", "cohesive energy": "r²SCAN+SOC in our DFT code"}, "values": {"formation energy": -0.271}, "minus_measured": {"formation energy": -0.031}, "vCPU_hours": 0.044, "longest_run": "Our DFT code, r²SCAN+SOC single point with density of states (2 atoms, 13×13×13 k-mesh): 25 s on 4 vCPUs (Intel Xeon)"}], "hybrid functionals": [{"method": "B3LYP", "program": "our DFT code", "values": {"formation energy": -0.182}, "minus_measured": {"formation energy": 0.058}, "volume_above_measured_percent": 11.3, "vCPU_hours": 1.7, "longest_run": "Our DFT code, B3LYP relaxation (2 atoms, 9×9×9 k-mesh, 5 steps): 6.0 min on 16 vCPUs (Intel Xeon)"}, {"method": "HSE06", "program": "our DFT code", "values": {"formation energy": -0.32}, "minus_measured": {"formation energy": -0.08}, "volume_above_measured_percent": 4.6, "vCPU_hours": 0.74, "longest_run": "Our DFT code, HSE06 relaxation (2 atoms, 9×9×9 k-mesh, 3 steps): 2.3 min on 16 vCPUs (Intel Xeon)"}, {"method": "HSE06", "program": "VASP 6.6.1", "values": {"formation energy": -0.322}, "minus_measured": {"formation energy": -0.082}, "volume_above_measured_percent": 4.8}, {"method": "HSE06+D3", "program": "our DFT code", "values": {"formation energy": -0.277}, "minus_measured": {"formation energy": -0.037}, "volume_above_measured_percent": 0.1, "vCPU_hours": 0.84, "longest_run": "Our DFT code, HSE06+D3 relaxation (2 atoms, 9×9×9 k-mesh, 4 steps): 2.6 min on 16 vCPUs (Intel Xeon)"}, {"method": "HSEsol", "program": "our DFT code", "values": {"formation energy": -0.32}, "minus_measured": {"formation energy": -0.08}, "volume_above_measured_percent": 0.9, "vCPU_hours": 1.8, "longest_run": "Our DFT code, HSEsol relaxation (2 atoms, 9×9×9 k-mesh, 4 steps): 6.4 min on 16 vCPUs (Intel Xeon)"}, {"method": "PBE0", "program": "our DFT code", "values": {"formation energy": -0.324}, "minus_measured": {"formation energy": -0.084}, "volume_above_measured_percent": 4.5, "vCPU_hours": 0.88, "longest_run": "Our DFT code, PBE0 relaxation (2 atoms, 9×9×9 k-mesh, 4 steps): 2.9 min on 16 vCPUs (Intel Xeon)"}, {"method": "r²SCAN0", "program": "our DFT code", "values": {"formation energy": -0.349}, "minus_measured": {"formation energy": -0.109}, "volume_above_measured_percent": 2.7, "vCPU_hours": 0.66, "longest_run": "Our DFT code, r²SCAN0 relaxation (2 atoms, 9×9×9 k-mesh, 4 steps): 73 s on 16 vCPUs (Intel Xeon)"}, {"method": "r²SCANh", "program": "our DFT code", "values": {"formation energy": -0.29}, "minus_measured": {"formation energy": -0.05}, "volume_above_measured_percent": 4.0, "vCPU_hours": 0.39, "longest_run": "Our DFT code, r²SCANh relaxation (2 atoms, 9×9×9 k-mesh, 4 steps): 67 s on 16 vCPUs (Intel Xeon)"}, {"method": "HSE06, corrected for spin–orbit coupling", "program": "our DFT code", "structure_from": "HSE06", "spin_orbit_shift_from": {"formation energy": "r²SCAN+SOC in our DFT code"}, "values": {"formation energy": -0.336}, "minus_measured": {"formation energy": -0.096}, "vCPU_hours": 0.049, "longest_run": "Our DFT code, r²SCAN+SOC single point with density of states (2 atoms, 13×13×13 k-mesh): 25 s on 4 vCPUs (Intel Xeon)"}], "the RPA": [{"method": "RPA", "program": "VASP 6.6.1", "structure_from": "r²SCAN+rVV10", "uncertainty_of_the_calculation": {"formation energy": 0.03, "cohesive energy": 0.07}, "notes": ["The RPA's orbitals, r²SCAN's and not PBEsol's, were chosen here partly because they matched measured energies and volumes slightly better, in tests that may have included this crystal."], "values": {"formation energy": -0.23, "cohesive energy": 1.61}, "minus_measured": {"formation energy": 0.01, "cohesive energy": -0.18}}]}, "without_a_value": [{"methods": ["AFQMC on cohesion"], "why": "Our set-up doesn't run it: As it's set up here, AFQMC walks closed shells at one k-point, so it takes only an insulator without moments, and this crystal isn't one."}, {"methods": ["diffusion Monte Carlo on cohesion"], "why": "Our set-up doesn't run it: This tool has no energy for a free atom of Hg."}], "notes_on_the_results": {"notes_on_several_methods": [{"methods": ["RPBE", "vdW-DF2", "LAK", "r²SCAN-L"], "note": "Its formation energy is from fcc Hg (space group Fm-3m, not its usual form) and trigonal Se (space group P3_121)."}]}}